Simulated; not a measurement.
{"formula": "CaSnSiO5", "space_group": "C2/c", "property": "cell", "units": {"volume": "Å³ per atom", "a": "Å", "b": "Å", "c": "Å", "β": "degrees"}, "notes": ["The measured volume is a single paper's, mostly at room temperature, and other papers' can differ from it by 1 or 2%.", "A calculated cell leaves out zero-point and thermal expansion, unless its method names them.", "The starting structure is a measured one from the Crystallography Open Database, with 16 atoms in the primitive cell.", "The measured cell has been carried to the calculated one's setting, which needn't be its paper's.", "A method without structure_from relaxed the crystal itself. Its time sums all of its runs on this crystal, with any search of magnetic orders. A method with structure_from starts from that ground state, whose runs its time leaves out, and so does one with relaxed_again_from, which then relaxes the crystal by its own method. Runs on elements and free atoms, which many crystals share, are mostly left out too. Machines differ, so like runs' times can differ severalfold. K-points are counted before symmetry."], "measured": [{"quantity": "volume", "value": 12.16, "conditions": "at an unlisted temperature", "source": "Rath et al., American Mineralogist 88, 293, 2003; COD 9002892"}, {"quantity": "a", "value": 6.668, "conditions": "at an unlisted temperature", "source": "Rath et al., American Mineralogist 88, 293, 2003; COD 9002892"}, {"quantity": "b", "value": 8.89, "conditions": "at an unlisted temperature", "source": "Rath et al., American Mineralogist 88, 293, 2003; COD 9002892"}, {"quantity": "c", "value": 7.152, "conditions": "at an unlisted temperature", "source": "Rath et al., American Mineralogist 88, 293, 2003; COD 9002892"}, {"quantity": "β", "value": 113.36, "conditions": "at an unlisted temperature", "source": "Rath et al., American Mineralogist 88, 293, 2003; COD 9002892"}], "calculated": {"the local density approximation": [{"method": "LDA", "program": "our DFT code", "values": {"volume": 11.85, "a": 6.599, "b": 8.833, "c": 7.082, "β": 113.29}, "minus_measured": {"volume": -0.31, "a": -0.069, "b": -0.057, "c": -0.07, "β": -0.07}, "volume_above_measured_percent": -2.6, "vCPU_hours": 0.049, "longest_run": "Our DFT code, LDA single point with band energies (16 atoms, 48 k-points, bands at 105 k-points): 12 s on 4 vCPUs (AMD EPYC)"}], "GGAs": [{"method": "AM05", "program": "VASP 6.6.1", "values": {"volume": 12.35, "a": 6.729, "b": 8.907, "c": 7.197, "β": 113.64}, "minus_measured": {"volume": 0.19, "a": 0.061, "b": 0.017, "c": 0.045, "β": 0.28}, "volume_above_measured_percent": 1.5}, {"method": "BLYP", "program": "our DFT code", "values": {"volume": 13.05, "a": 6.884, "b": 9.042, "c": 7.342, "β": 113.93}, "minus_measured": {"volume": 0.89, "a": 0.216, "b": 0.152, "c": 0.19, "β": 0.57}, "volume_above_measured_percent": 7.3, "vCPU_hours": 0.058, "longest_run": "Our DFT code, BLYP relaxation (16 atoms, 48 k-points, 7 steps): 9 s on 4 vCPUs (AMD EPYC)"}, {"method": "PBE", "program": "our DFT code", "values": {"volume": 12.69, "a": 6.798, "b": 8.981, "c": 7.264, "β": 113.69}, "minus_measured": {"volume": 0.53, "a": 0.13, "b": 0.091, "c": 0.112, "β": 0.33}, "volume_above_measured_percent": 4.3, "vCPU_hours": 0.064, "longest_run": "Our DFT code, PBE single point (16 atoms, 245 k-points): 11 s on 4 vCPUs (AMD EPYC)"}, {"method": "PBEsol", "program": "our DFT code", "values": {"volume": 12.25, "a": 6.691, "b": 8.906, "c": 7.169, "β": 113.46}, "minus_measured": {"volume": 0.09, "a": 0.023, "b": 0.016, "c": 0.017, "β": 0.1}, "volume_above_measured_percent": 0.7, "vCPU_hours": 0.049, "longest_run": "Our DFT code, PBEsol single point (16 atoms, 245 k-points): 12 s on 4 vCPUs (AMD EPYC)"}, {"method": "revPBE", "program": "our DFT code", "values": {"volume": 13.0, "a": 6.879, "b": 9.023, "c": 7.33, "β": 113.89}, "minus_measured": {"volume": 0.84, "a": 0.211, "b": 0.133, "c": 0.178, "β": 0.53}, "volume_above_measured_percent": 6.9, "vCPU_hours": 0.082, "longest_run": "Our DFT code, revPBE single point (16 atoms, 192 k-points): 11 s on 4 vCPUs (AMD EPYC)"}, {"method": "RPBE", "program": "our DFT code", "values": {"volume": 13.11, "a": 6.907, "b": 9.039, "c": 7.35, "β": 113.95}, "minus_measured": {"volume": 0.95, "a": 0.239, "b": 0.149, "c": 0.198, "β": 0.59}, "volume_above_measured_percent": 7.7, "vCPU_hours": 0.059, "longest_run": "Our DFT code, RPBE relaxation (16 atoms, 48 k-points, 7 steps): 10 s on 4 vCPUs (AMD EPYC)"}], "GGAs with dispersion forces": [{"method": "BEEF-vdW", "program": "VASP 6.6.1", "values": {"volume": 12.74, "a": 6.806, "b": 9.004, "c": 7.265, "β": 113.65}, "minus_measured": {"volume": 0.58, "a": 0.138, "b": 0.114, "c": 0.113, "β": 0.29}, "volume_above_measured_percent": 4.8}, {"method": "optB86b-vdW", "program": "VASP 6.6.1", "values": {"volume": 12.33, "a": 6.695, "b": 8.955, "c": 7.165, "β": 113.3}, "minus_measured": {"volume": 0.17, "a": 0.027, "b": 0.065, "c": 0.013, "β": -0.06}, "volume_above_measured_percent": 1.4}, {"method": "optB88-vdW", "program": "VASP 6.6.1", "values": {"volume": 12.42, "a": 6.715, "b": 8.973, "c": 7.185, "β": 113.34}, "minus_measured": {"volume": 0.26, "a": 0.047, "b": 0.083, "c": 0.033, "β": -0.02}, "volume_above_measured_percent": 2.1}, {"method": "PBE+D3", "program": "our DFT code", "values": {"volume": 12.37, "a": 6.708, "b": 8.949, "c": 7.183, "β": 113.35}, "minus_measured": {"volume": 0.21, "a": 0.04, "b": 0.059, "c": 0.031, "β": -0.01}, "volume_above_measured_percent": 1.7, "vCPU_hours": 0.053, "longest_run": "Our DFT code, PBE+D3 single point with band energies (16 atoms, 48 k-points, bands at 108 k-points): 13 s on 4 vCPUs (AMD EPYC)"}, {"method": "rev-vdW-DF2", "program": "VASP 6.6.1", "values": {"volume": 12.37, "a": 6.705, "b": 8.96, "c": 7.176, "β": 113.35}, "minus_measured": {"volume": 0.21, "a": 0.037, "b": 0.07, "c": 0.024, "β": -0.01}, "volume_above_measured_percent": 1.7}, {"method": "revPBE+D3", "program": "our DFT code", "values": {"volume": 12.35, "a": 6.696, "b": 8.959, "c": 7.172, "β": 113.23}, "minus_measured": {"volume": 0.19, "a": 0.028, "b": 0.069, "c": 0.02, "β": -0.13}, "volume_above_measured_percent": 1.6, "vCPU_hours": 0.056, "longest_run": "Our DFT code, revPBE+D3 single point (16 atoms, 245 k-points): 13 s on 4 vCPUs (AMD EPYC)"}, {"method": "rVV10", "program": "VASP 6.6.1", "values": {"volume": 12.62, "a": 6.748, "b": 9.024, "c": 7.224, "β": 113.32}, "minus_measured": {"volume": 0.46, "a": 0.08, "b": 0.134, "c": 0.072, "β": -0.04}, "volume_above_measured_percent": 3.8}, {"method": "vdW-DF-cx", "program": "VASP 6.6.1", "values": {"volume": 12.26, "a": 6.68, "b": 8.937, "c": 7.153, "β": 113.3}, "minus_measured": {"volume": 0.1, "a": 0.012, "b": 0.047, "c": 0.001, "β": -0.06}, "volume_above_measured_percent": 0.8}, {"method": "vdW-DF2", "program": "VASP 6.6.1", "values": {"volume": 13.07, "a": 6.845, "b": 9.109, "c": 7.318, "β": 113.57}, "minus_measured": {"volume": 0.91, "a": 0.177, "b": 0.219, "c": 0.166, "β": 0.21}, "volume_above_measured_percent": 7.5}, {"method": "vdW-DF3-opt2", "program": "VASP 6.6.1", "values": {"volume": 12.31, "a": 6.69, "b": 8.95, "c": 7.162, "β": 113.31}, "minus_measured": {"volume": 0.15, "a": 0.022, "b": 0.06, "c": 0.01, "β": -0.05}, "volume_above_measured_percent": 1.2}], "meta-GGAs": [{"method": "LAK", "program": "VASP 6.6.1", "values": {"volume": 12.45, "a": 6.732, "b": 8.949, "c": 7.212, "β": 113.54}, "minus_measured": {"volume": 0.29, "a": 0.064, "b": 0.059, "c": 0.06, "β": 0.18}, "volume_above_measured_percent": 2.3}, {"method": "MS2", "program": "VASP 6.6.1", "values": {"volume": 12.33, "a": 6.709, "b": 8.927, "c": 7.181, "β": 113.47}, "minus_measured": {"volume": 0.17, "a": 0.041, "b": 0.037, "c": 0.029, "β": 0.11}, "volume_above_measured_percent": 1.4}, {"method": "r²SCAN", "program": "our DFT code", "values": {"volume": 12.25, "a": 6.696, "b": 8.902, "c": 7.172, "β": 113.5}, "minus_measured": {"volume": 0.09, "a": 0.028, "b": 0.012, "c": 0.02, "β": 0.14}, "volume_above_measured_percent": 0.7, "vCPU_hours": 0.16, "longest_run": "Our DFT code, r²SCAN single point (16 atoms, 48 k-points, spin-polarised): 13 s on 4 vCPUs (AMD EPYC)"}, {"method": "r²SCAN", "program": "VASP 6.6.1", "values": {"volume": 12.25, "a": 6.698, "b": 8.901, "c": 7.173, "β": 113.5}, "minus_measured": {"volume": 0.09, "a": 0.03, "b": 0.011, "c": 0.021, "β": 0.14}, "volume_above_measured_percent": 0.7}, {"method": "r²SCAN+D3", "program": "our DFT code", "values": {"volume": 12.12, "a": 6.66, "b": 8.886, "c": 7.139, "β": 113.35}, "minus_measured": {"volume": -0.04, "a": -0.008, "b": -0.004, "c": -0.013, "β": -0.01}, "volume_above_measured_percent": -0.3, "vCPU_hours": 0.24, "longest_run": "Our DFT code, r²SCAN+D3 single point (16 atoms, 245 k-points): 30 s on 16 vCPUs (Intel Xeon)"}, {"method": "r²SCAN+D4", "program": "our DFT code", "values": {"volume": 12.15, "a": 6.669, "b": 8.888, "c": 7.147, "β": 113.38}, "minus_measured": {"volume": -0.01, "a": 0.001, "b": -0.002, "c": -0.005, "β": 0.02}, "volume_above_measured_percent": -0.1, "vCPU_hours": 0.13, "longest_run": "Our DFT code, r²SCAN+D4 single point (16 atoms, 48 k-points, spin-polarised): 10 s on 4 vCPUs (AMD EPYC)"}, {"method": "r²SCAN+rVV10", "program": "our DFT code", "values": {"volume": 12.12, "a": 6.657, "b": 8.893, "c": 7.134, "β": 113.31}, "minus_measured": {"volume": -0.04, "a": -0.011, "b": 0.003, "c": -0.018, "β": -0.05}, "volume_above_measured_percent": -0.3, "vCPU_hours": 0.13, "longest_run": "Our DFT code, r²SCAN+rVV10 single point (16 atoms, 48 k-points, spin-polarised): 10 s on 4 vCPUs (AMD EPYC)"}, {"method": "SCAN", "program": "VASP 6.6.1", "values": {"volume": 12.18, "a": 6.677, "b": 8.887, "c": 7.159, "β": 113.49}, "minus_measured": {"volume": 0.02, "a": 0.009, "b": -0.003, "c": 0.007, "β": 0.13}, "volume_above_measured_percent": 0.1}, {"method": "r²SCAN, at 300 K with vibrations", "program": "Our DFT code; the learned potential PET-OMAD; the learned potential PET-MAD; the learned potential PET-OMat", "structure_from": "r²SCAN", "calculation": "quasi-harmonic phonons", "notes": ["Learned potentials only chose its wavevectors and screened its stability."], "caution": "Some of these results are doubtful; see the notes after them.", "values": {"volume": 12.36}, "details": {"volume": "and 12.25 without them"}, "minus_measured": {"volume": 0.2}, "vCPU_hours": 14, "longest_run": "Our DFT code, r²SCAN single point (64 atoms, 16 k-points): 89 s on 16 vCPUs (Intel Xeon)", "notes_on_the_results": {"notes": ["In DFT the crystal is stable at the wavevectors that were calculated, near the volume that zero-point motion gives it. It is stable throughout the zone in the learned potentials PET-MAD and PET-OMat, on structures that the potentials relaxed and DFT didn't. But in the learned potential PET-OMAD, which relaxes the structure in place of DFT, the crystal has an imaginary mode of 37i cm⁻¹ at rest or under a slight strain."]}}], "hybrid functionals": [{"method": "B3LYP", "program": "our DFT code", "values": {"volume": 12.61, "a": 6.793, "b": 8.943, "c": 7.261, "β": 113.89}, "minus_measured": {"volume": 0.45, "a": 0.125, "b": 0.053, "c": 0.109, "β": 0.53}, "volume_above_measured_percent": 3.6, "vCPU_hours": 0.33, "longest_run": "Our DFT code, B3LYP relaxation (16 atoms, 18 k-points, 6 steps): 19 s on 16 vCPUs (AMD EPYC)"}, {"method": "HSE06", "program": "our DFT code", "values": {"volume": 12.29, "a": 6.722, "b": 8.884, "c": 7.195, "β": 113.7}, "minus_measured": {"volume": 0.13, "a": 0.054, "b": -0.006, "c": 0.043, "β": 0.34}, "volume_above_measured_percent": 1.1, "vCPU_hours": 0.41, "longest_run": "Our DFT code, HSE06 relaxation (16 atoms, 18 k-points, 5 steps): 21 s on 16 vCPUs (AMD EPYC)"}, {"method": "HSE06+D3", "program": "our DFT code", "values": {"volume": 11.97, "a": 6.631, "b": 8.845, "c": 7.112, "β": 113.33}, "minus_measured": {"volume": -0.19, "a": -0.037, "b": -0.045, "c": -0.04, "β": -0.03}, "volume_above_measured_percent": -1.6, "vCPU_hours": 0.32, "longest_run": "Our DFT code, HSE06 single point with band energies (16 atoms, 30 k-points, bands at 1 k-point): 19 s on 16 vCPUs (Intel Xeon)"}, {"method": "HSEsol", "program": "our DFT code", "values": {"volume": 12.0, "a": 6.646, "b": 8.835, "c": 7.131, "β": 113.52}, "minus_measured": {"volume": -0.16, "a": -0.022, "b": -0.055, "c": -0.021, "β": 0.16}, "volume_above_measured_percent": -1.4, "vCPU_hours": 0.69, "longest_run": "Our DFT code, HSEsol relaxation (16 atoms, 18 k-points, 5 steps): 64 s on 16 vCPUs (AMD EPYC)"}, {"method": "PBE0", "program": "our DFT code", "values": {"volume": 12.28, "a": 6.717, "b": 8.883, "c": 7.192, "β": 113.69}, "minus_measured": {"volume": 0.12, "a": 0.049, "b": -0.007, "c": 0.04, "β": 0.33}, "volume_above_measured_percent": 1.0, "vCPU_hours": 0.37, "longest_run": "Our DFT code, PBE0 relaxation (16 atoms, 18 k-points, 5 steps): 19 s on 16 vCPUs (AMD EPYC)"}, {"method": "r²SCAN0", "program": "our DFT code", "values": {"volume": 12.06, "a": 6.66, "b": 8.847, "c": 7.14, "β": 113.52}, "minus_measured": {"volume": -0.1, "a": -0.008, "b": -0.043, "c": -0.012, "β": 0.16}, "volume_above_measured_percent": -0.9, "vCPU_hours": 0.69, "longest_run": "Our DFT code, r²SCAN0 relaxation (16 atoms, 18 k-points, 6 steps): 77 s on 16 vCPUs (Intel Xeon)"}, {"method": "r²SCANh", "program": "our DFT code", "values": {"volume": 12.17, "a": 6.681, "b": 8.879, "c": 7.159, "β": 113.5}, "minus_measured": {"volume": 0.01, "a": 0.013, "b": -0.011, "c": 0.007, "β": 0.14}, "volume_above_measured_percent": 0.1, "vCPU_hours": 0.32, "longest_run": "Our DFT code, r²SCANh relaxation (16 atoms, 18 k-points, 5 steps): 26 s on 16 vCPUs (Intel Xeon)"}], "quantum Monte Carlo and coupled clusters": [{"method": "AFQMC", "program": "Our DFT code; VASP 6.6.1", "structure_from": "r²SCAN", "calculation": "AFQMC on the volume", "qualified_as": {"volume": "in a supercell of 16 atoms, carried to the infinite crystal by the RPA"}, "uncertainty_of_the_calculation": {"volume": 0.13}, "notes": ["Our DFT code calculated the energy by auxiliary-field quantum Monte Carlo (AFQMC) at 11.09, 12.25 and 13.54 Å³ per atom, in a supercell of 16 atoms at one k-point, with a basis made from PBEsol's orbitals. VASP carried it to the infinite crystal by the random-phase approximation (RPA) on Hartree–Fock orbitals. The cell's shape changes as it does under a slight pressure in r²SCAN. At each volume, r²SCAN relaxed the atoms."], "values": {"volume": 12.17}, "minus_measured": {"volume": 0.01}}]}, "without_a_value": [{"methods": ["revTPSS in VASP"], "why": "Our set-up doesn't run it."}, {"methods": ["OFR2 in VASP"], "why": "Our set-up doesn't run it."}]}